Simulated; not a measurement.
{"formula": "Ta", "space_group": "Im-3m", "property": "heat capacity and entropy", "units": {"heat capacity": "J/(K·mol of atoms)", "standard entropy": "J/(K·mol of atoms)"}, "notes": ["A measured heat capacity is at constant pressure, and so tends to lie above one at constant volume. It also includes any share of the spins and of the conduction electrons.", "A measured entropy includes any share of the spins and of the conduction electrons, and what expansion adds, which a value at a fixed volume leaves out.", "The starting structure is a measured one from the Crystallography Open Database, with 1 atom in the primitive cell.", "A method without structure_from relaxed the crystal itself. Its time sums all of its runs on this crystal, with any search of magnetic orders. A method with structure_from starts from that ground state, whose runs its time leaves out, and so does one with relaxed_again_from, which then relaxes the crystal by its own method. Runs on elements and free atoms, which many crystals share, are mostly left out too. Machines differ, so like runs' times can differ severalfold. K-points are counted before symmetry."], "measured": [{"quantity": "heat capacity", "value": 25.4, "conditions": "at 298 K", "source": "quoted by the CRC Handbook of Chemistry and Physics, 2000"}, {"quantity": "standard entropy", "value": 41.5, "conditions": "at 298 K", "source": "quoted by the CRC Handbook of Chemistry and Physics, 2000"}], "calculated": {"learned potentials": [{"method": "PET-MAD, quasi-harmonic to first order, at constant pressure, on a structure that the potential relaxed and DFT didn't, at 300 K", "program": "the learned potential PET-MAD", "relaxed_again_from": "r²SCAN", "calculation": "quasi-harmonic phonons in a learned potential", "values": {"heat capacity": 24.5}, "minus_measured": {"heat capacity": -0.9}, "vCPU_hours": 0.05, "longest_run": "The learned potential PET-MAD, relaxation, and quasi-harmonic phonons in supercells (1-atom unit cell): 31 s on 4 vCPUs (AMD EPYC)"}, {"method": "PET-OMAD, quasi-harmonic to first order, at constant pressure, on a structure that the potential relaxed and DFT didn't, at 300 K", "program": "the learned potential PET-OMAD", "relaxed_again_from": "r²SCAN", "calculation": "quasi-harmonic phonons in a learned potential", "values": {"heat capacity": 24.6}, "minus_measured": {"heat capacity": -0.8}, "vCPU_hours": 0.036, "longest_run": "The learned potential PET-OMAD, relaxation, and quasi-harmonic phonons in supercells (1-atom unit cell): 22 s on 4 vCPUs (AMD EPYC)"}, {"method": "PET-OMat, quasi-harmonic to first order, at constant pressure, on a structure that the potential relaxed and DFT didn't, at 300 K", "program": "the learned potential PET-OMat", "relaxed_again_from": "r²SCAN", "calculation": "quasi-harmonic phonons in a learned potential", "values": {"heat capacity": 24.8}, "minus_measured": {"heat capacity": -0.6}, "vCPU_hours": 0.039, "longest_run": "The learned potential PET-OMat, relaxation, and quasi-harmonic phonons in supercells (1-atom unit cell): 23 s on 4 vCPUs (AMD EPYC)"}], "GGAs": [{"method": "PBEsol, quasi-harmonic to first order, at constant pressure, with the electrons' part, if any, at 300 K, on the crystal relaxed again in that", "program": "The DFT code; the learned potential PET-OMAD; the learned potential PET-MAD; the learned potential PET-OMat", "relaxed_again_from": "r²SCAN", "calculation": "quasi-harmonic phonons", "notes": ["Learned potentials only chose its wavevectors and screened its stability."], "values": {"heat capacity": 25.4}, "minus_measured": {"heat capacity": 0.0}, "vCPU_hours": 0.22, "longest_run": "PBEsol single point (8 atoms, 196 k-points): 12 s on 4 vCPUs (AMD EPYC)"}], "meta-GGAs": [{"method": "r²SCAN, quasi-harmonic to first order, at constant pressure, with the electrons' part, if any, at 300 K", "program": "The DFT code; the learned potential PET-OMAD; the learned potential PET-MAD; the learned potential PET-OMat", "structure_from": "r²SCAN", "calculation": "quasi-harmonic phonons", "notes": ["Learned potentials only chose its wavevectors and screened its stability."], "values": {"heat capacity": 25.4}, "minus_measured": {"heat capacity": 0.0}, "vCPU_hours": 0.68, "longest_run": "r²SCAN single point (8 atoms, 200 k-points): 50 s on 4 vCPUs (AMD EPYC)"}]}}